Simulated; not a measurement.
{"formula": "TaV2", "space_group": "Fd-3m", "property": "stiffness", "units": {"bulk modulus": "GPa", "isotropic shear modulus": "GPa"}, "notes": ["Crystals usually soften as they warm, so a modulus that is measured at room temperature tends to lie below the true one at 0 K.", "The starting structure is a measured one from the Crystallography Open Database, with 6 atoms in the primitive cell.", "Each ground state has the lowest of a few collinear magnetic orders, which needn't be the real crystal's.", "A method without structure_from relaxed the crystal itself. Its time sums all of its runs on this crystal, with any search of magnetic orders. A method with structure_from starts from that ground state, whose runs its time leaves out, and so does one with relaxed_again_from, which then relaxes the crystal by its own method. Runs on elements and free atoms, which many crystals share, are mostly left out too. Machines differ, so like runs' times can differ severalfold. K-points are counted before symmetry."], "measured": [{"quantity": "bulk modulus", "value": 194, "conditions": "at room temperature", "source": "quoted by Agosta, thesis, 2006"}, {"quantity": "isotropic shear modulus", "value": 47.8, "conditions": "in a sample about 4% below the theoretical density, at 10 K, by resonant ultrasound spectroscopy, on a polycrystal", "source": "Foster, thesis, 2001"}, {"quantity": "isotropic Poisson's ratio", "value": 0.375, "conditions": "at 300 K, by resonant ultrasound spectroscopy, on a polycrystal", "source": "Foster, thesis, 2001"}], "calculated": {"learned potentials": [{"method": "PET-MAD, Reuss's bound at 300 K, on a structure that the potential relaxed and DFT didn't", "program": "the learned potential PET-MAD", "relaxed_again_from": "r²SCAN", "calculation": "quasi-harmonic phonons in a learned potential", "values": {"bulk modulus": 169}, "details": {"bulk modulus": "and 172.2 at 0 K without vibrations"}, "minus_measured": {"bulk modulus": -25}, "vCPU_hours": 0.057, "longest_run": "The learned potential PET-MAD, relaxation, and quasi-harmonic phonons in supercells (6-atom unit cell): 42 s on 4 vCPUs (Intel Xeon)"}, {"method": "PET-OMAD, Reuss's bound at 300 K, on a structure that the potential relaxed and DFT didn't", "program": "the learned potential PET-OMAD", "relaxed_again_from": "r²SCAN", "calculation": "quasi-harmonic phonons in a learned potential", "values": {"bulk modulus": 174}, "details": {"bulk modulus": "and 180.3 at 0 K without vibrations"}, "minus_measured": {"bulk modulus": -20}, "vCPU_hours": 0.044, "longest_run": "The learned potential PET-OMAD, relaxation, and quasi-harmonic phonons in supercells (6-atom unit cell): 33 s on 4 vCPUs (Intel Xeon)"}, {"method": "PET-OMat, Reuss's bound at 300 K, on a structure that the potential relaxed and DFT didn't", "program": "the learned potential PET-OMat", "relaxed_again_from": "r²SCAN", "calculation": "quasi-harmonic phonons in a learned potential", "values": {"bulk modulus": 181}, "details": {"bulk modulus": "and 184.1 at 0 K without vibrations"}, "minus_measured": {"bulk modulus": -13}, "vCPU_hours": 0.047, "longest_run": "The learned potential PET-OMat, relaxation, and quasi-harmonic phonons in supercells (6-atom unit cell): 34 s on 4 vCPUs (Intel Xeon)"}], "the local density approximation": [{"method": "LDA", "program": "our DFT code", "structure_from": "LDA", "calculation": "small strains", "values": {"bulk modulus": 223, "isotropic shear modulus": 36.5, "isotropic Poisson's ratio": 0.423}, "minus_measured": {"bulk modulus": 29, "isotropic shear modulus": -11.3, "isotropic Poisson's ratio": 0.048}, "vCPU_hours": 0.11, "longest_run": "Our DFT code, LDA relaxation in a fixed cell for the elastic constants (6 atoms, 14×14×14 k-mesh, 3 steps): 13 s on 16 vCPUs (AMD EPYC)"}], "GGAs": [{"method": "AM05", "program": "VASP 6.6.1", "structure_from": "AM05", "calculation": "small strains", "values": {"bulk modulus": 211, "isotropic shear modulus": 38.0, "isotropic Poisson's ratio": 0.415}, "minus_measured": {"bulk modulus": 17, "isotropic shear modulus": -9.8, "isotropic Poisson's ratio": 0.04}}, {"method": "BLYP", "program": "our DFT code", "structure_from": "BLYP", "calculation": "small strains", "values": {"bulk modulus": 184, "isotropic shear modulus": 26.6, "isotropic Poisson's ratio": 0.431}, "minus_measured": {"bulk modulus": -10, "isotropic shear modulus": -21.2, "isotropic Poisson's ratio": 0.056}, "vCPU_hours": 0.14, "longest_run": "Our DFT code, BLYP relaxation in a fixed cell for the elastic constants (6 atoms, 13×13×13 k-mesh, 3 steps): 18 s on 16 vCPUs (AMD EPYC)"}, {"method": "PBE", "program": "our DFT code", "structure_from": "PBE", "calculation": "small strains", "values": {"bulk modulus": 198, "isotropic shear modulus": 34.3, "isotropic Poisson's ratio": 0.418}, "minus_measured": {"bulk modulus": 4, "isotropic shear modulus": -13.5, "isotropic Poisson's ratio": 0.043}, "vCPU_hours": 0.14, "longest_run": "Our DFT code, PBE relaxation in a fixed cell for the elastic constants (6 atoms, 14×14×14 k-mesh, 3 steps): 19 s on 16 vCPUs (Intel Xeon)"}, {"method": "PBEsol", "program": "our DFT code", "structure_from": "PBEsol", "calculation": "small strains", "values": {"bulk modulus": 212, "isotropic shear modulus": 36.7, "isotropic Poisson's ratio": 0.418}, "minus_measured": {"bulk modulus": 18, "isotropic shear modulus": -11.1, "isotropic Poisson's ratio": 0.043}, "vCPU_hours": 0.26, "longest_run": "Our DFT code, PBEsol relaxation in a fixed cell for the elastic constants (6 atoms, 14×14×14 k-mesh, 3 steps): 32 s on 16 vCPUs (Intel Xeon)"}, {"method": "PBEsol, Reuss's bound at 300 K, on the crystal relaxed again in that", "program": "Our DFT code; the learned potential PET-OMAD; the learned potential PET-MAD; the learned potential PET-OMat", "relaxed_again_from": "r²SCAN", "calculation": "quasi-harmonic phonons", "notes": ["Learned potentials only chose its wavevectors and screened its stability."], "values": {"bulk modulus": 206}, "details": {"bulk modulus": "and 210.4 at 0 K without vibrations"}, "minus_measured": {"bulk modulus": 12}, "vCPU_hours": 1.9, "longest_run": "Our DFT code, PBEsol single point (24 atoms, 96 k-points): 41 s on 16 vCPUs (AMD EPYC)"}, {"method": "revPBE", "program": "our DFT code", "structure_from": "revPBE", "calculation": "small strains", "values": {"bulk modulus": 190, "isotropic shear modulus": 33.2, "isotropic Poisson's ratio": 0.417}, "minus_measured": {"bulk modulus": -4, "isotropic shear modulus": -14.6, "isotropic Poisson's ratio": 0.042}, "vCPU_hours": 0.21, "longest_run": "Our DFT code, revPBE relaxation in a fixed cell for the elastic constants (6 atoms, 14×14×14 k-mesh, 3 steps): 25 s on 16 vCPUs (Intel Xeon)"}, {"method": "RPBE", "program": "our DFT code", "structure_from": "RPBE", "calculation": "small strains", "values": {"bulk modulus": 187, "isotropic shear modulus": 33.0, "isotropic Poisson's ratio": 0.417}, "minus_measured": {"bulk modulus": -7, "isotropic shear modulus": -14.8, "isotropic Poisson's ratio": 0.042}, "vCPU_hours": 0.21, "longest_run": "Our DFT code, RPBE relaxation in a fixed cell for the elastic constants (6 atoms, 14×14×14 k-mesh, 3 steps): 36 s on 16 vCPUs (Intel Xeon)"}], "GGAs with dispersion forces": [{"method": "BEEF-vdW", "program": "VASP 6.6.1", "structure_from": "BEEF-vdW", "calculation": "small strains", "values": {"bulk modulus": 198, "isotropic shear modulus": 36.9, "isotropic Poisson's ratio": 0.412}, "minus_measured": {"bulk modulus": 4, "isotropic shear modulus": -10.9, "isotropic Poisson's ratio": 0.037}}, {"method": "optB86b-vdW", "program": "VASP 6.6.1", "structure_from": "optB86b-vdW", "calculation": "small strains", "values": {"bulk modulus": 205, "isotropic shear modulus": 35.1, "isotropic Poisson's ratio": 0.419}, "minus_measured": {"bulk modulus": 11, "isotropic shear modulus": -12.7, "isotropic Poisson's ratio": 0.044}}, {"method": "optB88-vdW", "program": "VASP 6.6.1", "structure_from": "optB88-vdW", "calculation": "small strains", "values": {"bulk modulus": 200, "isotropic shear modulus": 32.2, "isotropic Poisson's ratio": 0.424}, "minus_measured": {"bulk modulus": 6, "isotropic shear modulus": -15.6, "isotropic Poisson's ratio": 0.049}}, {"method": "PBE+D3", "program": "our DFT code", "structure_from": "PBE+D3", "calculation": "small strains", "values": {"bulk modulus": 212, "isotropic shear modulus": 40.2, "isotropic Poisson's ratio": 0.411}, "minus_measured": {"bulk modulus": 18, "isotropic shear modulus": -7.6, "isotropic Poisson's ratio": 0.036}, "vCPU_hours": 0.2, "longest_run": "Our DFT code, PBE+D3 relaxation in a fixed cell for the elastic constants (6 atoms, 14×14×14 k-mesh, 3 steps): 31 s on 16 vCPUs (Intel Xeon)"}, {"method": "rev-vdW-DF2", "program": "VASP 6.6.1", "structure_from": "rev-vdW-DF2", "calculation": "small strains", "values": {"bulk modulus": 203, "isotropic shear modulus": 34.6, "isotropic Poisson's ratio": 0.419}, "minus_measured": {"bulk modulus": 9, "isotropic shear modulus": -13.2, "isotropic Poisson's ratio": 0.044}}, {"method": "revPBE+D3", "program": "our DFT code", "structure_from": "revPBE+D3", "calculation": "small strains", "values": {"bulk modulus": 218, "isotropic shear modulus": 44.2, "isotropic Poisson's ratio": 0.405}, "minus_measured": {"bulk modulus": 24, "isotropic shear modulus": -3.6, "isotropic Poisson's ratio": 0.03}, "vCPU_hours": 0.13, "longest_run": "Our DFT code, revPBE+D3 relaxation in a fixed cell for the elastic constants (6 atoms, 14×14×14 k-mesh, 3 steps): 16 s on 16 vCPUs (AMD EPYC)"}, {"method": "rVV10", "program": "VASP 6.6.1", "structure_from": "rVV10", "calculation": "small strains", "values": {"bulk modulus": 199, "isotropic shear modulus": 37.2, "isotropic Poisson's ratio": 0.412}, "minus_measured": {"bulk modulus": 5, "isotropic shear modulus": -10.6, "isotropic Poisson's ratio": 0.037}}, {"method": "vdW-DF-cx", "program": "VASP 6.6.1", "structure_from": "vdW-DF-cx", "calculation": "small strains", "values": {"bulk modulus": 210, "isotropic shear modulus": 36.2, "isotropic Poisson's ratio": 0.418}, "minus_measured": {"bulk modulus": 16, "isotropic shear modulus": -11.6, "isotropic Poisson's ratio": 0.043}}, {"method": "vdW-DF2", "program": "VASP 6.6.1", "structure_from": "vdW-DF2", "calculation": "small strains", "values": {"bulk modulus": 181, "isotropic shear modulus": 30.3, "isotropic Poisson's ratio": 0.421}, "minus_measured": {"bulk modulus": -13, "isotropic shear modulus": -17.5, "isotropic Poisson's ratio": 0.046}}, {"method": "vdW-DF3-opt2", "program": "VASP 6.6.1", "structure_from": "vdW-DF3-opt2", "calculation": "small strains", "values": {"bulk modulus": 206, "isotropic shear modulus": 34.9, "isotropic Poisson's ratio": 0.42}, "minus_measured": {"bulk modulus": 12, "isotropic shear modulus": -12.9, "isotropic Poisson's ratio": 0.045}}], "meta-GGAs": [{"method": "MS2", "program": "VASP 6.6.1", "structure_from": "MS2", "calculation": "small strains", "values": {"bulk modulus": 213, "isotropic shear modulus": 35.1, "isotropic Poisson's ratio": 0.422}, "minus_measured": {"bulk modulus": 19, "isotropic shear modulus": -12.7, "isotropic Poisson's ratio": 0.047}}, {"method": "OFR2", "program": "VASP 6.6.1", "structure_from": "OFR2", "calculation": "small strains", "values": {"bulk modulus": 212, "isotropic shear modulus": 34.0, "isotropic Poisson's ratio": 0.424}, "minus_measured": {"bulk modulus": 18, "isotropic shear modulus": -13.8, "isotropic Poisson's ratio": 0.049}}, {"method": "revTPSS", "program": "VASP 6.6.1", "structure_from": "revTPSS", "calculation": "small strains", "values": {"bulk modulus": 213, "isotropic shear modulus": 39.2, "isotropic Poisson's ratio": 0.413}, "minus_measured": {"bulk modulus": 19, "isotropic shear modulus": -8.6, "isotropic Poisson's ratio": 0.038}}, {"method": "r²SCAN", "program": "our DFT code", "structure_from": "r²SCAN", "calculation": "small strains", "values": {"bulk modulus": 208, "isotropic shear modulus": 32.0, "isotropic Poisson's ratio": 0.427}, "minus_measured": {"bulk modulus": 14, "isotropic shear modulus": -15.8, "isotropic Poisson's ratio": 0.052}, "vCPU_hours": 0.41, "longest_run": "Our DFT code, r²SCAN relaxation in a fixed cell for the elastic constants (6 atoms, 14×14×14 k-mesh, 3 steps): 69 s on 16 vCPUs (Intel Xeon)"}, {"method": "r²SCAN", "program": "VASP 6.6.1", "structure_from": "r²SCAN", "calculation": "small strains", "values": {"bulk modulus": 206, "isotropic shear modulus": 31.7, "isotropic Poisson's ratio": 0.427}, "minus_measured": {"bulk modulus": 12, "isotropic shear modulus": -16.1, "isotropic Poisson's ratio": 0.052}}, {"method": "r²SCAN+D3", "program": "our DFT code", "structure_from": "r²SCAN+D3", "calculation": "small strains", "values": {"bulk modulus": 216, "isotropic shear modulus": 34.4, "isotropic Poisson's ratio": 0.424}, "minus_measured": {"bulk modulus": 22, "isotropic shear modulus": -13.4, "isotropic Poisson's ratio": 0.049}, "vCPU_hours": 0.35, "longest_run": "Our DFT code, r²SCAN+D3 relaxation in a fixed cell for the elastic constants (6 atoms, 14×14×14 k-mesh, 3 steps): 40 s on 16 vCPUs (Intel Xeon)"}, {"method": "r²SCAN+D4", "program": "our DFT code", "structure_from": "r²SCAN+D4", "calculation": "small strains", "values": {"bulk modulus": 211, "isotropic shear modulus": 32.7, "isotropic Poisson's ratio": 0.426}, "minus_measured": {"bulk modulus": 17, "isotropic shear modulus": -15.1, "isotropic Poisson's ratio": 0.051}, "vCPU_hours": 0.49, "longest_run": "Our DFT code, r²SCAN+D4 relaxation in a fixed cell for the elastic constants (6 atoms, 14×14×14 k-mesh, 3 steps): 67 s on 16 vCPUs (Intel Xeon)"}, {"method": "r²SCAN+rVV10", "program": "our DFT code", "structure_from": "r²SCAN+rVV10", "calculation": "small strains", "values": {"bulk modulus": 213, "isotropic shear modulus": 33.3, "isotropic Poisson's ratio": 0.426}, "minus_measured": {"bulk modulus": 19, "isotropic shear modulus": -14.5, "isotropic Poisson's ratio": 0.051}, "vCPU_hours": 0.31, "longest_run": "Our DFT code, r²SCAN+rVV10 relaxation in a fixed cell for the elastic constants (6 atoms, 14×14×14 k-mesh, 3 steps): 36 s on 16 vCPUs (AMD EPYC)"}, {"method": "r²SCAN, Reuss's bound at 300 K", "program": "Our DFT code; the learned potential PET-OMAD; the learned potential PET-MAD; the learned potential PET-OMat", "structure_from": "r²SCAN", "calculation": "quasi-harmonic phonons", "notes": ["Learned potentials only chose its wavevectors and screened its stability."], "values": {"bulk modulus": 202}, "details": {"bulk modulus": "and 206.4 at 0 K without vibrations"}, "minus_measured": {"bulk modulus": 8}, "vCPU_hours": 2.2, "longest_run": "Our DFT code, r²SCAN single point (24 atoms, 80 k-points): 84 s on 16 vCPUs (Intel Xeon)"}, {"method": "SCAN", "program": "VASP 6.6.1", "structure_from": "SCAN", "calculation": "small strains", "values": {"bulk modulus": 212, "isotropic shear modulus": 28.3, "isotropic Poisson's ratio": 0.436}, "minus_measured": {"bulk modulus": 18, "isotropic shear modulus": -19.5, "isotropic Poisson's ratio": 0.061}}], "hybrid functionals": [], "the RPA": [{"method": "RPA", "program": "VASP 6.6.1; our DFT code", "structure_from": "r²SCAN", "calculation": "the RPA on the bulk modulus", "uncertainty_of_the_calculation": {"bulk modulus": 13}, "values": {"bulk modulus": 193}, "minus_measured": {"bulk modulus": -1}}]}, "without_a_value": [{"methods": ["AFQMC on the volume, on r²SCAN in our DFT code"], "why": "Our set-up doesn't run it: AFQMC isn't set up for Ta, for want of an atomic dataset with which its Hartree–Fock and RPA parts are known to be sound."}, {"methods": ["small strains, on LAK in VASP"], "why": "Our set-up doesn't run it: It has no ground state to start from. The electrons did not reach self-consistency."}, {"methods": ["small strains, on PBE+U in our DFT code"], "why": "Our set-up doesn't run it: It has no ground state to start from. PBE+U's Hubbard U and elements' energies were fitted to oxides, and don't hold in an alloy."}, {"methods": ["small strains in HSE06, on HSE06 in our DFT code"], "why": "It ran, and gave no value of this that we count. Its report says: There are no reliable elastic constants in HSE06. A strained cell lies 12.5 meV per atom lower than it would if its stress were linear in the strain, so the stresses give no reliable elastic constants. That can happen where a strain lets an open shell's orbitals or spins settle into another state, or where the crystal is near an instability."}, {"methods": ["small strains in HSE06, on HSE06+D3 in our DFT code"], "why": "It ran, and gave no value of this that we count. Its report says: There are no reliable elastic constants in HSE06+D3. A strained cell lies 1.6 meV per atom lower than it would if its stress were linear in the strain, so the stresses give no reliable elastic constants. That can happen where a strain lets an open shell's orbitals or spins settle into another state, or where the crystal is near an instability."}, {"methods": ["small strains in a hybrid, on HSEsol in our DFT code"], "why": "It ran, and gave no value of this that we count. Its report says: There are no reliable elastic constants in HSEsol. A strained cell lies 1.6 meV per atom lower than it would if its stress were linear in the strain, so the stresses give no reliable elastic constants. That can happen where a strain lets an open shell's orbitals or spins settle into another state, or where the crystal is near an instability."}, {"methods": ["small strains in a hybrid, on PBE0 in our DFT code"], "why": "It ran, and gave no value of this that we count. Its report says: The crystal is mechanically unstable, and has no moduli: the strain ε₆ lowers its energy."}, {"methods": ["small strains in a hybrid, on B3LYP in our DFT code"], "why": "It ran, and gave no value of this that we count. Its report says: There are no reliable elastic constants in B3LYP. A strained cell lies 4.0 meV per atom lower than it would if its stress were linear in the strain, so the stresses give no reliable elastic constants. That can happen where a strain lets an open shell's orbitals or spins settle into another state, or where the crystal is near an instability."}, {"methods": ["small strains in a hybrid, on r²SCANh in our DFT code"], "why": "It ran, and gave no value of this that we count. Its report says: There are no reliable elastic constants in r²SCANh. A strained cell lies 4.0 meV per atom lower than it would if its stress were linear in the strain, so the stresses give no reliable elastic constants. That can happen where a strain lets an open shell's orbitals or spins settle into another state, or where the crystal is near an instability."}]}